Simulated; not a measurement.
{"formula": "CsSbS2", "space_group": "P2_1/c", "property": "cell", "units": {"volume": "Å³ per atom", "a": "Å", "b": "Å", "c": "Å", "β": "degrees"}, "notes": ["The measured volume is a single paper's, mostly at room temperature, and other papers' can differ from it by 1 or 2%.", "A calculated cell leaves out zero-point and thermal expansion, unless its method names them.", "The starting structure is a measured one from the Crystallography Open Database, with 16 atoms in the primitive cell.", "The measured cell has been carried to the calculated one's setting, which needn't be its paper's.", "A method without structure_from relaxed the crystal itself. Its time sums all of its runs on this crystal, with any search of magnetic orders. A method with structure_from starts from that ground state, whose runs its time leaves out, and so does one with relaxed_again_from, which then relaxes the crystal by its own method. Runs on elements and free atoms, which many crystals share, are mostly left out too. Machines differ, so like runs' times can differ severalfold. K-points are counted before symmetry."], "measured": [{"quantity": "volume", "value": 32.64, "conditions": "at an unlisted temperature", "source": "Doklady Akademii Nauk SSSR 251, 603, 1980; COD 1530125"}, {"quantity": "a", "value": 7.715, "conditions": "at an unlisted temperature", "source": "Doklady Akademii Nauk SSSR 251, 603, 1980; COD 1530125"}, {"quantity": "b", "value": 9.784, "conditions": "at an unlisted temperature", "source": "Doklady Akademii Nauk SSSR 251, 603, 1980; COD 1530125"}, {"quantity": "c", "value": 7.059, "conditions": "at an unlisted temperature", "source": "Doklady Akademii Nauk SSSR 251, 603, 1980; COD 1530125"}, {"quantity": "β", "value": 101.44, "conditions": "at an unlisted temperature", "source": "Doklady Akademii Nauk SSSR 251, 603, 1980; COD 1530125"}], "calculated": {"the local density approximation": [{"method": "LDA", "program": "our DFT code", "values": {"volume": 29.85, "a": 7.253, "b": 9.588, "c": 7.036, "β": 102.59}, "minus_measured": {"volume": -2.79, "a": -0.462, "b": -0.196, "c": -0.023, "β": 1.15}, "volume_above_measured_percent": -8.6, "vCPU_hours": 0.35, "longest_run": "Our DFT code, LDA single point with band energies (16 atoms, 20 k-points, bands at 69 k-points): 33 s on 16 vCPUs (Intel Xeon)"}], "GGAs": [{"method": "AM05", "program": "VASP 6.6.1", "values": {"volume": 33.19, "a": 7.726, "b": 9.84, "c": 7.162, "β": 102.74}, "minus_measured": {"volume": 0.55, "a": 0.011, "b": 0.056, "c": 0.103, "β": 1.3}, "volume_above_measured_percent": 1.7}, {"method": "BLYP", "program": "our DFT code", "caution": "Some of these results are doubtful; see the notes after them.", "values": {"volume": 70.05}, "minus_measured": {"volume": 37.41}, "volume_above_measured_percent": 114.6, "vCPU_hours": 0.5, "longest_run": "Our DFT code, BLYP relaxation (16 atoms, 20 k-points, 26 steps): 2.3 min on 4 vCPUs (Intel Xeon)", "notes_on_the_results": {"notes": ["Its relaxation moved far from the starting structure, so its bonding may differ from the real crystal's."]}}, {"method": "PBE", "program": "VASP 6.6.1", "values": {"volume": 34.76, "a": 7.953, "b": 9.916, "c": 7.217, "β": 102.25}, "minus_measured": {"volume": 2.12, "a": 0.238, "b": 0.132, "c": 0.158, "β": 0.81}, "volume_above_measured_percent": 6.5}, {"method": "PBE", "program": "our DFT code", "values": {"volume": 34.81, "a": 7.976, "b": 9.903, "c": 7.213, "β": 102.14}, "minus_measured": {"volume": 2.17, "a": 0.261, "b": 0.119, "c": 0.154, "β": 0.7}, "volume_above_measured_percent": 6.6, "vCPU_hours": 0.21, "longest_run": "Our DFT code, PBE relaxation (16 atoms, 20 k-points, 8 steps): 36 s on 4 vCPUs (Intel Xeon)"}, {"method": "PBEsol", "program": "our DFT code", "values": {"volume": 31.56, "a": 7.484, "b": 9.716, "c": 7.116, "β": 102.61}, "minus_measured": {"volume": -1.08, "a": -0.231, "b": -0.068, "c": 0.057, "β": 1.17}, "volume_above_measured_percent": -3.3, "vCPU_hours": 0.23, "longest_run": "Our DFT code, PBEsol relaxation (16 atoms, 20 k-points, 10 steps): 34 s on 4 vCPUs (Intel Xeon)"}, {"method": "PBEsol", "program": "VASP 6.6.1", "values": {"volume": 31.56, "a": 7.476, "b": 9.719, "c": 7.124, "β": 102.7}, "minus_measured": {"volume": -1.08, "a": -0.239, "b": -0.065, "c": 0.065, "β": 1.26}, "volume_above_measured_percent": -3.3}, {"method": "revPBE", "program": "our DFT code", "values": {"volume": 49.42}, "minus_measured": {"volume": 16.78}, "volume_above_measured_percent": 51.4, "vCPU_hours": 0.34, "longest_run": "Our DFT code, revPBE relaxation (16 atoms, 20 k-points, 19 steps): 86 s on 4 vCPUs (Intel Xeon)", "notes_on_the_results": {"notes": ["Its relaxed structure has space group Pbcm."]}}, {"method": "RPBE", "program": "our DFT code", "values": {"volume": 46.65}, "minus_measured": {"volume": 14.01}, "volume_above_measured_percent": 42.9, "vCPU_hours": 0.31, "longest_run": "Our DFT code, RPBE relaxation (16 atoms, 20 k-points, 14 steps): 70 s on 4 vCPUs (Intel Xeon)", "notes_on_the_results": {"notes": ["Its relaxed structure has space group Pbcm."]}}], "GGAs with dispersion forces": [{"method": "BEEF-vdW", "program": "VASP 6.6.1", "values": {"volume": 36.55, "a": 8.229, "b": 10.035, "c": 7.192, "β": 100.06}, "minus_measured": {"volume": 3.91, "a": 0.514, "b": 0.251, "c": 0.133, "β": -1.38}, "volume_above_measured_percent": 12.0}, {"method": "optB86b-vdW", "program": "VASP 6.6.1", "values": {"volume": 32.06, "a": 7.513, "b": 9.754, "c": 7.17, "β": 102.51}, "minus_measured": {"volume": -0.58, "a": -0.202, "b": -0.03, "c": 0.111, "β": 1.07}, "volume_above_measured_percent": -1.8}, {"method": "optB88-vdW", "program": "VASP 6.6.1", "values": {"volume": 32.69, "a": 7.625, "b": 9.762, "c": 7.184, "β": 102.06}, "minus_measured": {"volume": 0.05, "a": -0.09, "b": -0.022, "c": 0.125, "β": 0.62}, "volume_above_measured_percent": 0.1}, {"method": "PBE+D3", "program": "our DFT code", "values": {"volume": 32.14, "a": 7.569, "b": 9.729, "c": 7.154, "β": 102.57}, "minus_measured": {"volume": -0.5, "a": -0.146, "b": -0.055, "c": 0.095, "β": 1.13}, "volume_above_measured_percent": -1.5, "vCPU_hours": 0.22, "longest_run": "Our DFT code, PBE+D3 relaxation (16 atoms, 20 k-points, 8 steps): 33 s on 4 vCPUs (Intel Xeon)"}, {"method": "rev-vdW-DF2", "program": "VASP 6.6.1", "values": {"volume": 32.23, "a": 7.557, "b": 9.747, "c": 7.169, "β": 102.38}, "minus_measured": {"volume": -0.41, "a": -0.158, "b": -0.037, "c": 0.11, "β": 0.94}, "volume_above_measured_percent": -1.2}, {"method": "revPBE+D3", "program": "our DFT code", "values": {"volume": 32.25, "a": 7.573, "b": 9.747, "c": 7.167, "β": 102.72}, "minus_measured": {"volume": -0.39, "a": -0.142, "b": -0.037, "c": 0.108, "β": 1.28}, "volume_above_measured_percent": -1.2, "vCPU_hours": 0.22, "longest_run": "Our DFT code, revPBE+D3 relaxation (16 atoms, 20 k-points, 9 steps): 36 s on 4 vCPUs (Intel Xeon)"}, {"method": "rVV10", "program": "VASP 6.6.1", "values": {"volume": 32.92, "a": 7.681, "b": 9.742, "c": 7.183, "β": 101.49}, "minus_measured": {"volume": 0.28, "a": -0.034, "b": -0.042, "c": 0.124, "β": 0.05}, "volume_above_measured_percent": 0.9}, {"method": "vdW-DF-cx", "program": "VASP 6.6.1", "values": {"volume": 31.5, "a": 7.421, "b": 9.737, "c": 7.153, "β": 102.8}, "minus_measured": {"volume": -1.14, "a": -0.294, "b": -0.047, "c": 0.094, "β": 1.36}, "volume_above_measured_percent": -3.5}, {"method": "vdW-DF2", "program": "VASP 6.6.1", "values": {"volume": 36.72, "a": 8.192, "b": 9.957, "c": 7.305, "β": 99.6}, "minus_measured": {"volume": 4.08, "a": 0.477, "b": 0.173, "c": 0.246, "β": -1.84}, "volume_above_measured_percent": 12.5}, {"method": "vdW-DF3-opt2", "program": "VASP 6.6.1", "values": {"volume": 31.9, "a": 7.504, "b": 9.728, "c": 7.158, "β": 102.38}, "minus_measured": {"volume": -0.74, "a": -0.211, "b": -0.056, "c": 0.099, "β": 0.94}, "volume_above_measured_percent": -2.3}], "meta-GGAs": [{"method": "LAK", "program": "VASP 6.6.1", "values": {"volume": 35.33, "a": 8.173, "b": 9.846, "c": 7.084, "β": 97.39}, "minus_measured": {"volume": 2.69, "a": 0.458, "b": 0.062, "c": 0.025, "β": -4.05}, "volume_above_measured_percent": 8.2}, {"method": "MS2", "program": "VASP 6.6.1", "values": {"volume": 33.47, "a": 7.704, "b": 9.996, "c": 7.117, "β": 102.26}, "minus_measured": {"volume": 0.83, "a": -0.011, "b": 0.212, "c": 0.058, "β": 0.82}, "volume_above_measured_percent": 2.5, "notes_on_the_results": {"notes": ["With the PAW file Sb_sv_GW, MS2's forces can be rough on this run's grid, so the atoms' positions and the cell may be slightly off, and with them the gap and its edges' k-points."]}}, {"method": "r²SCAN", "program": "our DFT code", "values": {"volume": 33.74, "a": 7.822, "b": 9.895, "c": 7.114, "β": 101.36}, "minus_measured": {"volume": 1.1, "a": 0.107, "b": 0.111, "c": 0.055, "β": -0.08}, "volume_above_measured_percent": 3.4, "vCPU_hours": 0.21, "longest_run": "Our DFT code, r²SCAN relaxation (16 atoms, 20 k-points, 8 steps): 54 s on 4 vCPUs (Intel Xeon Platinum 8488C)"}, {"method": "r²SCAN", "program": "VASP 6.6.1", "values": {"volume": 33.73, "a": 7.813, "b": 9.889, "c": 7.128, "β": 101.54}, "minus_measured": {"volume": 1.09, "a": 0.098, "b": 0.105, "c": 0.069, "β": 0.1}, "volume_above_measured_percent": 3.3}, {"method": "r²SCAN", "program": "ABINIT 10.8.3", "values": {"volume": 33.9, "a": 7.84, "b": 9.904, "c": 7.125, "β": 101.36}, "minus_measured": {"volume": 1.26, "a": 0.125, "b": 0.12, "c": 0.066, "β": -0.08}, "volume_above_measured_percent": 3.9}, {"method": "r²SCAN+D3", "program": "our DFT code", "values": {"volume": 32.42, "a": 7.608, "b": 9.809, "c": 7.108, "β": 102.04}, "minus_measured": {"volume": -0.22, "a": -0.107, "b": 0.025, "c": 0.049, "β": 0.6}, "volume_above_measured_percent": -0.7, "vCPU_hours": 0.3, "longest_run": "Our DFT code, r²SCAN+D3 single point (16 atoms, 20 k-points, spin-polarised): 32 s on 4 vCPUs (Intel Xeon)"}, {"method": "r²SCAN+D4", "program": "our DFT code", "values": {"volume": 32.84, "a": 7.68, "b": 9.834, "c": 7.108, "β": 101.8}, "minus_measured": {"volume": 0.2, "a": -0.035, "b": 0.05, "c": 0.049, "β": 0.36}, "volume_above_measured_percent": 0.6, "vCPU_hours": 0.34, "longest_run": "Our DFT code, r²SCAN+D4 single point with band energies (16 atoms, 20 k-points, bands at 19 k-points): 32 s on 4 vCPUs (Intel Xeon)"}, {"method": "r²SCAN+rVV10", "program": "our DFT code", "values": {"volume": 32.13, "a": 7.539, "b": 9.802, "c": 7.121, "β": 102.32}, "minus_measured": {"volume": -0.51, "a": -0.176, "b": 0.018, "c": 0.062, "β": 0.88}, "volume_above_measured_percent": -1.6, "vCPU_hours": 0.44, "longest_run": "Our DFT code, r²SCAN+rVV10 single point with band energies (16 atoms, 20 k-points, bands at 66 k-points): 27 s on 16 vCPUs (Intel Xeon)"}, {"method": "r²SCAN-L", "program": "VASP 6.6.1", "values": {"volume": 33.62, "a": 7.879, "b": 9.818, "c": 7.077, "β": 100.7}, "minus_measured": {"volume": 0.98, "a": 0.164, "b": 0.034, "c": 0.018, "β": -0.74}, "volume_above_measured_percent": 3.0}, {"method": "SCAN", "program": "VASP 6.6.1", "values": {"volume": 33.27, "a": 7.776, "b": 9.813, "c": 7.116, "β": 101.41}, "minus_measured": {"volume": 0.63, "a": 0.061, "b": 0.029, "c": 0.057, "β": -0.03}, "volume_above_measured_percent": 1.9}], "hybrid functionals": [{"method": "B3LYP", "program": "our DFT code", "caution": "Some of these results are doubtful; see the notes after them.", "values": {"volume": 41.4, "a": 9.112, "b": 10.105, "c": 7.195, "β": 90.5}, "minus_measured": {"volume": 8.76, "a": 1.397, "b": 0.321, "c": 0.136, "β": -10.94}, "volume_above_measured_percent": 26.8, "vCPU_hours": 1.8, "longest_run": "Our DFT code, B3LYP relaxation (16 atoms, 12 k-points, 15 steps): 4.1 min on 16 vCPUs (Intel Xeon)", "notes_on_the_results": {"notes": ["Its relaxation moved far from the starting structure, so its bonding may differ from the real crystal's."]}}, {"method": "HSE06", "program": "our DFT code", "values": {"volume": 34.42, "a": 7.946, "b": 9.987, "c": 7.07, "β": 101.04}, "minus_measured": {"volume": 1.78, "a": 0.231, "b": 0.203, "c": 0.011, "β": -0.4}, "volume_above_measured_percent": 5.4, "vCPU_hours": 0.86, "longest_run": "Our DFT code, HSE06 relaxation (16 atoms, 12 k-points, 8 steps): 66 s on 16 vCPUs (Intel Xeon)"}, {"method": "HSE06", "program": "VASP 6.6.1", "values": {"volume": 34.79, "a": 8.003, "b": 10.019, "c": 7.074, "β": 101.06}, "minus_measured": {"volume": 2.15, "a": 0.288, "b": 0.235, "c": 0.015, "β": -0.38}, "volume_above_measured_percent": 6.6}, {"method": "HSE06+D3", "program": "our DFT code", "values": {"volume": 30.7, "a": 7.339, "b": 9.723, "c": 7.058, "β": 102.82}, "minus_measured": {"volume": -1.94, "a": -0.376, "b": -0.061, "c": -0.001, "β": 1.38}, "volume_above_measured_percent": -6.0, "vCPU_hours": 0.88, "longest_run": "Our DFT code, HSE06+D3 relaxation (16 atoms, 12 k-points, 9 steps): 72 s on 16 vCPUs (Intel Xeon)"}, {"method": "HSEsol", "program": "our DFT code", "values": {"volume": 31.89, "a": 7.569, "b": 9.814, "c": 7.012, "β": 101.59}, "minus_measured": {"volume": -0.75, "a": -0.146, "b": 0.03, "c": -0.047, "β": 0.15}, "volume_above_measured_percent": -2.3, "vCPU_hours": 6.0, "longest_run": "Our DFT code, HSEsol relaxation (16 atoms, 12 k-points, 10 steps): 19 min on 16 vCPUs (Intel Xeon)"}, {"method": "PBE0", "program": "our DFT code", "values": {"volume": 34.5, "a": 7.986, "b": 9.974, "c": 7.049, "β": 100.55}, "minus_measured": {"volume": 1.86, "a": 0.271, "b": 0.19, "c": -0.01, "β": -0.89}, "volume_above_measured_percent": 5.7, "vCPU_hours": 0.99, "longest_run": "Our DFT code, PBE0 relaxation (16 atoms, 12 k-points, 9 steps): 90 s on 16 vCPUs (Intel Xeon)"}, {"method": "r²SCAN0", "program": "our DFT code", "values": {"volume": 34.02, "a": 7.946, "b": 9.91, "c": 7.012, "β": 99.7}, "minus_measured": {"volume": 1.38, "a": 0.231, "b": 0.126, "c": -0.047, "β": -1.74}, "volume_above_measured_percent": 4.2, "vCPU_hours": 1.4, "longest_run": "Our DFT code, r²SCAN0 relaxation (16 atoms, 12 k-points, 10 steps): 3.2 min on 16 vCPUs (Intel Xeon)"}, {"method": "r²SCANh", "program": "our DFT code", "values": {"volume": 33.84, "a": 7.868, "b": 9.911, "c": 7.068, "β": 100.69}, "minus_measured": {"volume": 1.2, "a": 0.153, "b": 0.127, "c": 0.009, "β": -0.75}, "volume_above_measured_percent": 3.7, "vCPU_hours": 1.0, "longest_run": "Our DFT code, r²SCANh relaxation (16 atoms, 12 k-points, 9 steps): 2.1 min on 16 vCPUs (Intel Xeon)"}]}, "without_a_value": [{"methods": ["OFR2 in VASP"], "why": "Our set-up doesn't run it."}]}